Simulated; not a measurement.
{"formula": "Eu3In2P4", "space_group": "Pnnm", "property": "magnetic order and moments", "units": {}, "notes": ["A real order can be non-collinear, or repeat over a longer distance than any of the few arrangements that are calculated.", "A calculated order is given here only by its sort, so an antiferromagnetic one may have another pattern than the measured one.", "The measured volume is a single paper's, mostly at room temperature, and other papers' can differ from it by 1 or 2%.", "The starting structure is a measured one from the Crystallography Open Database, with 18 atoms in the primitive cell.", "Each ground state has the lowest of a few collinear magnetic orders, which needn't be the real crystal's.", "A method without structure_from relaxed the crystal itself. Its time sums all of its runs on this crystal, with any search of magnetic orders. A method with structure_from starts from that ground state, whose runs its time leaves out, and so does one with relaxed_again_from, which then relaxes the crystal by its own method. Runs on elements and free atoms, which many crystals share, are mostly left out too. Machines differ, so like runs' times can differ severalfold. K-points are counted before symmetry."], "measured": [{"quantity": "magnetic order", "value": "antiferromagnetic", "conditions": "down to 2 K, by magnetic susceptibility, on a single crystal", "source": "Jiang et al., Inorganic Chemistry, 2005"}], "calculated": {"the local density approximation": [{"method": "LDA, among collinear orders", "program": "our DFT code", "values": {"magnetic order": "ferromagnetic"}, "volume_above_measured_percent": -10.6, "vCPU_hours": 2.4, "longest_run": "Our DFT code, LDA single point (72 atoms, 54 k-points, spin-polarised, light settings): 72 s on 16 vCPUs (Intel Xeon)"}], "GGAs": [{"method": "AM05, among collinear orders", "program": "VASP 6.6.1", "values": {"magnetic order": "ferromagnetic"}, "volume_above_measured_percent": -7.2}, {"method": "BLYP, among collinear orders", "program": "our DFT code", "qualified_as": {"magnetic order": "undecided"}, "values": {"magnetic order": "ferromagnetic"}, "volume_above_measured_percent": 7.1, "vCPU_hours": 4.2, "longest_run": "Our DFT code, BLYP single point (18 atoms, 216 k-points, spin-polarised): 3.0 min on 16 vCPUs (Intel Xeon)"}, {"method": "PBE, among collinear orders", "program": "VASP 6.6.1", "values": {"magnetic order": "ferromagnetic"}, "volume_above_measured_percent": -1.9}, {"method": "PBE, among collinear orders", "program": "our DFT code", "values": {"magnetic order": "ferromagnetic"}, "volume_above_measured_percent": -1.5, "vCPU_hours": 2.7, "longest_run": "Our DFT code, PBE single point (36 atoms, 96 k-points, spin-polarised): 3.4 min on 16 vCPUs (Intel Xeon)"}, {"method": "PBEsol, among collinear orders", "program": "our DFT code", "values": {"magnetic order": "ferromagnetic"}, "volume_above_measured_percent": -7.4, "vCPU_hours": 2.9, "longest_run": "Our DFT code, PBEsol single point with band energies (18 atoms, 216 k-points, bands at 126 k-points, spin-polarised): 80 s on 16 vCPUs (Intel Xeon)"}, {"method": "PBEsol, among collinear orders", "program": "VASP 6.6.1", "values": {"magnetic order": "ferromagnetic"}, "volume_above_measured_percent": -7.9}, {"method": "revPBE, among collinear orders", "program": "our DFT code", "values": {"magnetic order": "ferromagnetic"}, "volume_above_measured_percent": 1.9, "vCPU_hours": 2.7, "longest_run": "Our DFT code, revPBE single point (18 atoms, 192 k-points, spin-polarised): 88 s on 16 vCPUs (Intel Xeon)"}, {"method": "RPBE, among collinear orders", "program": "our DFT code", "values": {"magnetic order": "ferromagnetic"}, "volume_above_measured_percent": 3.3, "vCPU_hours": 2.9, "longest_run": "Our DFT code, RPBE single point (72 atoms, 32 k-points, spin-polarised, light settings): 84 s on 16 vCPUs (AMD EPYC)"}], "GGAs with dispersion forces": [{"method": "BEEF-vdW, among collinear orders", "program": "VASP 6.6.1", "qualified_as": {"magnetic order": "undecided"}, "values": {"magnetic order": "ferromagnetic"}, "volume_above_measured_percent": 2.0}, {"method": "optB86b-vdW, among collinear orders", "program": "VASP 6.6.1", "values": {"magnetic order": "ferromagnetic"}, "volume_above_measured_percent": -4.7}, {"method": "optB88-vdW, among collinear orders", "program": "VASP 6.6.1", "values": {"magnetic order": "ferromagnetic"}, "volume_above_measured_percent": -2.3}, {"method": "PBE+D3, among collinear orders", "program": "our DFT code", "values": {"magnetic order": "ferromagnetic"}, "volume_above_measured_percent": -6.5, "vCPU_hours": 2.9, "longest_run": "Our DFT code, PBE+D3 single point with band energies (18 atoms, 192 k-points, bands at 126 k-points, spin-polarised): 2.5 min on 16 vCPUs (Intel Xeon)"}, {"method": "rev-vdW-DF2, among collinear orders", "program": "VASP 6.6.1", "values": {"magnetic order": "ferromagnetic"}, "volume_above_measured_percent": -4.3}, {"method": "revPBE+D3, among collinear orders", "program": "our DFT code", "values": {"magnetic order": "ferromagnetic"}, "volume_above_measured_percent": -7.9, "vCPU_hours": 2.6, "longest_run": "Our DFT code, revPBE+D3 single point (72 atoms, 54 k-points, spin-polarised, light settings): 67 s on 16 vCPUs (Intel Xeon)"}, {"method": "rVV10, among collinear orders", "program": "VASP 6.6.1", "values": {"magnetic order": "ferromagnetic"}, "volume_above_measured_percent": -1.0}, {"method": "vdW-DF-cx, among collinear orders", "program": "VASP 6.6.1", "values": {"magnetic order": "ferromagnetic"}, "volume_above_measured_percent": -6.5}, {"method": "vdW-DF2, among collinear orders", "program": "VASP 6.6.1", "qualified_as": {"magnetic order": "undecided"}, "values": {"magnetic order": "ferromagnetic"}, "volume_above_measured_percent": 8.7}, {"method": "vdW-DF3-opt2, among collinear orders", "program": "VASP 6.6.1", "values": {"magnetic order": "ferromagnetic"}, "volume_above_measured_percent": -4.9}], "meta-GGAs": [{"method": "LAK, among collinear orders", "program": "VASP 6.6.1", "qualified_as": {"magnetic order": "undecided"}, "values": {"magnetic order": "ferromagnetic"}, "volume_above_measured_percent": 3.4}, {"method": "r²SCAN+D3, among collinear orders", "program": "our DFT code", "values": {"magnetic order": "ferromagnetic"}, "volume_above_measured_percent": -3.4, "vCPU_hours": 2.9, "longest_run": "Our DFT code, r²SCAN+D3 single point (72 atoms, 32 k-points, spin-polarised, light settings): 97 s on 16 vCPUs (Intel Xeon)"}, {"method": "r²SCAN+D4, among collinear orders", "program": "our DFT code", "values": {"magnetic order": "ferromagnetic"}, "volume_above_measured_percent": -2.6, "vCPU_hours": 3.2, "longest_run": "Our DFT code, r²SCAN+D4 single point with band energies (18 atoms, 192 k-points, bands at 126 k-points, spin-polarised): 1.8 min on 16 vCPUs (Intel Xeon)"}, {"method": "r²SCAN+rVV10, among collinear orders", "program": "our DFT code", "values": {"magnetic order": "ferromagnetic"}, "volume_above_measured_percent": -3.2, "vCPU_hours": 3.1, "longest_run": "Our DFT code, r²SCAN+rVV10 single point (72 atoms, 32 k-points, spin-polarised, light settings): 1.7 min on 16 vCPUs (AMD EPYC)"}, {"method": "r²SCAN, among collinear orders", "program": "our DFT code", "values": {"magnetic order": "ferromagnetic"}, "volume_above_measured_percent": -1.2, "vCPU_hours": 3.1, "longest_run": "Our DFT code, r²SCAN single point with band energies (18 atoms, 192 k-points, bands at 126 k-points, spin-polarised): 2.0 min on 16 vCPUs (Intel Xeon)"}, {"method": "r²SCAN, among collinear orders", "program": "VASP 6.6.1", "values": {"magnetic order": "ferromagnetic"}, "volume_above_measured_percent": -1.7}], "hybrid functionals": [{"method": "B3LYP, among a few collinear orders from r²SCAN's search", "program": "our DFT code", "values": {"magnetic order": "ferromagnetic"}, "volume_above_measured_percent": 7.8, "vCPU_hours": 48, "longest_run": "Our DFT code, B3LYP single point (18 atoms, 24 k-points, spin-polarised): 15 min on 16 vCPUs (Intel Xeon)"}, {"method": "HSE06+D3, among a few collinear orders from r²SCAN's search", "program": "our DFT code", "values": {"magnetic order": "ferromagnetic"}, "volume_above_measured_percent": -4.7, "vCPU_hours": 35, "longest_run": "Our DFT code, HSE06+D3 single point (18 atoms, 24 k-points, spin-polarised): 14 min on 16 vCPUs (Intel Xeon)"}, {"method": "HSE06, among a few collinear orders from r²SCAN's search", "program": "our DFT code", "values": {"magnetic order": "ferromagnetic"}, "volume_above_measured_percent": 2.1, "vCPU_hours": 32, "longest_run": "Our DFT code, HSE06 single point with band energies (18 atoms, 30 k-points, bands at 9 k-points, spin-polarised): 11 min on 32 vCPUs (Intel Xeon)"}, {"method": "HSEsol, among a few collinear orders from r²SCAN's search", "program": "our DFT code", "values": {"magnetic order": "ferromagnetic"}, "volume_above_measured_percent": -2.0, "vCPU_hours": 127, "longest_run": "Our DFT code, HSEsol relaxation (18 atoms, 24 k-points, spin-polarised, 7 steps): 1.7 h on 16 vCPUs (AMD EPYC)"}, {"method": "PBE0, among a few collinear orders from r²SCAN's search", "program": "our DFT code", "values": {"magnetic order": "ferromagnetic"}, "volume_above_measured_percent": 2.0, "vCPU_hours": 39, "longest_run": "Our DFT code, PBE0 single point (18 atoms, 24 k-points, spin-polarised): 26 min on 16 vCPUs (Intel Xeon)"}, {"method": "r²SCAN0, among a few collinear orders from r²SCAN's search", "program": "our DFT code", "qualified_as": {"magnetic order": "undecided"}, "values": {"magnetic order": "ferromagnetic"}, "volume_above_measured_percent": 2.1, "vCPU_hours": 41, "longest_run": "Our DFT code, r²SCAN0 single point (18 atoms, 24 k-points, spin-polarised): 16 min on 16 vCPUs (AMD EPYC)"}, {"method": "r²SCANh, among a few collinear orders from r²SCAN's search", "program": "our DFT code", "qualified_as": {"magnetic order": "undecided"}, "values": {"magnetic order": "ferromagnetic"}, "volume_above_measured_percent": 0.5, "vCPU_hours": 26, "longest_run": "Our DFT code, r²SCANh relaxation (18 atoms, 24 k-points, spin-polarised, 6 steps): 53 min on 16 vCPUs (Intel Xeon)"}]}, "without_a_value": [{"methods": ["SCAN in VASP"], "why": "Our set-up doesn't run it."}, {"methods": ["r²SCAN in ABINIT"], "why": "It gave no result. It was stopped before it finished."}, {"methods": ["revTPSS in VASP"], "why": "Our set-up doesn't run it."}, {"methods": ["MS2 in VASP"], "why": "Our set-up doesn't run it."}, {"methods": ["r²SCAN-L in VASP"], "why": "Our set-up doesn't run it."}, {"methods": ["OFR2 in VASP"], "why": "Our set-up doesn't run it."}]}